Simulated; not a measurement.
{"formula": "V3Sn", "space_group": "Pm-3n", "property": "cell", "units": {"volume": "Å³ per atom", "a": "Å"}, "notes": ["The measured volume is a single paper's, mostly at room temperature, and other papers' can differ from it by 1 or 2%.", "A calculated cell leaves out zero-point and thermal expansion, unless its method names them.", "The starting structure is a measured one from the Crystallography Open Database, with 8 atoms in the primitive cell.", "Each ground state has the lowest of a few collinear magnetic orders, which needn't be the real crystal's.", "A method without structure_from relaxed the crystal itself. Its time sums all of its runs on this crystal, with any search of magnetic orders. A method with structure_from starts from that ground state, whose runs its time leaves out, and so does one with relaxed_again_from, which then relaxes the crystal by its own method. Runs on elements and free atoms, which many crystals share, are mostly left out too. Machines differ, so like runs' times can differ severalfold. K-points are counted before symmetry."], "measured": [{"quantity": "volume", "value": 15.35, "conditions": "at an unlisted temperature", "source": "Kanematsu, Transactions of the Japan Institute of Metals, 1986; COD 1540204"}, {"quantity": "a", "value": 4.97, "conditions": "at an unlisted temperature", "source": "Kanematsu, Transactions of the Japan Institute of Metals, 1986; COD 1540204"}], "calculated": {"learned potentials": [{"method": "MACE-MPA-0 (a learned potential that was trained on PBE), at its own relaxed structure and not DFT's", "program": "UPET 0.3.1; MACE 0.3.16; ASE 3.30", "calculation": "a look by learned potentials", "values": {"volume": 15.29}, "minus_measured": {"volume": -0.06}, "vCPU_hours": 0.22, "longest_run": "The learned potentials MACE-MPA-0, PET-MAD, PET-OMat and PET-OMATPES, relaxation in each (16 atoms): 26 s on 4 vCPUs (AMD EPYC)", "time_is_shared_with": ["PET-OMATPES", "PET-OMat"]}, {"method": "PET-OMat (a learned potential that was trained on PBE), at its own relaxed structure and not DFT's", "program": "UPET 0.3.1; MACE 0.3.16; ASE 3.30", "calculation": "a look by learned potentials", "values": {"volume": 15.28}, "minus_measured": {"volume": -0.07}, "vCPU_hours": 0.22, "longest_run": "The learned potentials MACE-MPA-0, PET-MAD, PET-OMat and PET-OMATPES, relaxation in each (16 atoms): 26 s on 4 vCPUs (AMD EPYC)", "time_is_shared_with": ["PET-OMATPES", "MACE-MPA-0"]}, {"method": "PET-OMATPES (a learned potential that was trained on r²SCAN), at its own relaxed structure and not DFT's", "program": "UPET 0.3.1; MACE 0.3.16; ASE 3.30", "calculation": "a look by learned potentials", "values": {"volume": 15.08}, "minus_measured": {"volume": -0.27}, "vCPU_hours": 0.22, "longest_run": "The learned potentials MACE-MPA-0, PET-MAD, PET-OMat and PET-OMATPES, relaxation in each (16 atoms): 26 s on 4 vCPUs (AMD EPYC)", "time_is_shared_with": ["PET-OMat", "MACE-MPA-0"]}], "the local density approximation": [{"method": "LDA", "program": "our DFT code", "values": {"volume": 14.27, "a": 4.852}, "minus_measured": {"volume": -1.08, "a": -0.118}, "volume_above_measured_percent": -7.0, "magnetic_order": "none", "vCPU_hours": 0.19, "longest_run": "Our DFT code, LDA single point (16 atoms, 250 k-points, spin-polarised, light settings): 31 s on 4 vCPUs (AMD EPYC)"}], "GGAs": [{"method": "AM05", "program": "VASP 6.6.1", "values": {"volume": 14.66, "a": 4.895}, "minus_measured": {"volume": -0.69, "a": -0.075}, "volume_above_measured_percent": -4.5, "magnetic_order": "none"}, {"method": "BLYP", "program": "our DFT code", "values": {"volume": 15.85, "a": 5.024}, "minus_measured": {"volume": 0.5, "a": 0.054}, "volume_above_measured_percent": 3.3, "magnetic_order": "none", "vCPU_hours": 0.12, "longest_run": "Our DFT code, BLYP single point (16 atoms, 128 k-points, spin-polarised, light settings): 16 s on 4 vCPUs (AMD EPYC)"}, {"method": "PBE", "program": "VASP 6.6.1", "values": {"volume": 15.27, "a": 4.962}, "minus_measured": {"volume": -0.08, "a": -0.008}, "volume_above_measured_percent": -0.5, "magnetic_order": "none"}, {"method": "PBE", "program": "our DFT code", "values": {"volume": 15.27, "a": 4.962}, "minus_measured": {"volume": -0.08, "a": -0.008}, "volume_above_measured_percent": -0.5, "magnetic_order": "none", "vCPU_hours": 0.15, "longest_run": "Our DFT code, PBE single point with band energies (8 atoms, 500 k-points, bands at 100 k-points): 22 s on 4 vCPUs (AMD EPYC)"}, {"method": "PBEsol", "program": "our DFT code", "values": {"volume": 14.7, "a": 4.899}, "minus_measured": {"volume": -0.65, "a": -0.071}, "volume_above_measured_percent": -4.2, "magnetic_order": "none", "vCPU_hours": 0.18, "longest_run": "Our DFT code, PBEsol single point (16 atoms, 5×5×5 k-mesh, spin-polarised, light settings): 16 s on 4 vCPUs (AMD EPYC)"}, {"method": "PBEsol", "program": "VASP 6.6.1", "values": {"volume": 14.7, "a": 4.9}, "minus_measured": {"volume": -0.65, "a": -0.07}, "volume_above_measured_percent": -4.2, "magnetic_order": "none"}, {"method": "revPBE", "program": "our DFT code", "values": {"volume": 15.53, "a": 4.99}, "minus_measured": {"volume": 0.18, "a": 0.02}, "volume_above_measured_percent": 1.2, "magnetic_order": "none", "vCPU_hours": 0.16, "longest_run": "Our DFT code, revPBE relaxation (8 atoms, 500 k-points, spin-polarised, 5 steps): 21 s on 4 vCPUs (AMD EPYC)"}, {"method": "RPBE", "program": "our DFT code", "values": {"volume": 15.63, "a": 5}, "minus_measured": {"volume": 0.28, "a": 0.03}, "volume_above_measured_percent": 1.9, "magnetic_order": "none", "vCPU_hours": 0.15, "longest_run": "Our DFT code, RPBE relaxation (8 atoms, 500 k-points, spin-polarised, 5 steps): 21 s on 4 vCPUs (AMD EPYC)"}], "GGAs with dispersion forces": [{"method": "BEEF-vdW", "program": "VASP 6.6.1", "values": {"volume": 15.32, "a": 4.968}, "minus_measured": {"volume": -0.03, "a": -0.002}, "volume_above_measured_percent": -0.1, "magnetic_order": "none"}, {"method": "optB86b-vdW", "program": "VASP 6.6.1", "values": {"volume": 14.93, "a": 4.924}, "minus_measured": {"volume": -0.42, "a": -0.046}, "volume_above_measured_percent": -2.7, "magnetic_order": "none"}, {"method": "optB88-vdW", "program": "VASP 6.6.1", "values": {"volume": 15.13, "a": 4.947}, "minus_measured": {"volume": -0.22, "a": -0.023}, "volume_above_measured_percent": -1.4, "magnetic_order": "none"}, {"method": "PBE+D3", "program": "our DFT code", "values": {"volume": 14.65, "a": 4.894}, "minus_measured": {"volume": -0.7, "a": -0.076}, "volume_above_measured_percent": -4.5, "magnetic_order": "none", "vCPU_hours": 0.23, "longest_run": "Our DFT code, PBE+D3 single point (8 atoms, 7×7×7 k-mesh, spin-polarised, light settings): 13 s on 4 vCPUs (AMD EPYC)"}, {"method": "rev-vdW-DF2", "program": "VASP 6.6.1", "values": {"volume": 14.98, "a": 4.93}, "minus_measured": {"volume": -0.37, "a": -0.04}, "volume_above_measured_percent": -2.4, "magnetic_order": "none"}, {"method": "revPBE+D3", "program": "our DFT code", "values": {"volume": 14.36, "a": 4.861}, "minus_measured": {"volume": -0.99, "a": -0.109}, "volume_above_measured_percent": -6.4, "magnetic_order": "none", "vCPU_hours": 0.27, "longest_run": "Our DFT code, revPBE+D3 single point (16 atoms, 250 k-points, spin-polarised, light settings): 51 s on 4 vCPUs (AMD EPYC)"}, {"method": "rVV10", "program": "VASP 6.6.1", "values": {"volume": 15.43, "a": 4.979}, "minus_measured": {"volume": 0.08, "a": 0.009}, "volume_above_measured_percent": 0.6, "magnetic_order": "none"}, {"method": "vdW-DF-cx", "program": "VASP 6.6.1", "values": {"volume": 14.75, "a": 4.905}, "minus_measured": {"volume": -0.6, "a": -0.065}, "volume_above_measured_percent": -3.9, "magnetic_order": "none"}, {"method": "vdW-DF2", "program": "VASP 6.6.1", "values": {"volume": 16.12, "a": 5.053}, "minus_measured": {"volume": 0.77, "a": 0.083}, "volume_above_measured_percent": 5.1, "magnetic_order": "none"}, {"method": "vdW-DF3-opt2", "program": "VASP 6.6.1", "values": {"volume": 14.91, "a": 4.922}, "minus_measured": {"volume": -0.44, "a": -0.048}, "volume_above_measured_percent": -2.9, "magnetic_order": "none"}], "meta-GGAs": [{"method": "LAK", "program": "VASP 6.6.1", "values": {"volume": 16.73, "a": 5.115}, "minus_measured": {"volume": 1.38, "a": 0.145}, "volume_above_measured_percent": 9.0, "magnetic_order": "antiferromagnetic"}, {"method": "OFR2", "program": "VASP 6.6.1", "values": {"volume": 14.88, "a": 4.919}, "minus_measured": {"volume": -0.47, "a": -0.051}, "volume_above_measured_percent": -3.0, "magnetic_order": "none"}, {"method": "r²SCAN", "program": "our DFT code", "values": {"volume": 15.87, "a": 5.026}, "minus_measured": {"volume": 0.52, "a": 0.056}, "volume_above_measured_percent": 3.4, "magnetic_order": "antiferromagnetic", "vCPU_hours": 1.3, "longest_run": "Our DFT code, r²SCAN single point (8 atoms, 686 k-points, spin-polarised): 56 s on 4 vCPUs (AMD EPYC)"}, {"method": "r²SCAN", "program": "ABINIT 10.8.3", "values": {"volume": 15.96, "a": 5.035}, "minus_measured": {"volume": 0.61, "a": 0.065}, "volume_above_measured_percent": 4.0, "magnetic_order": "antiferromagnetic"}, {"method": "r²SCAN+D3", "program": "our DFT code", "values": {"volume": 15.49, "a": 4.986}, "minus_measured": {"volume": 0.14, "a": 0.016}, "volume_above_measured_percent": 1.0, "magnetic_order": "antiferromagnetic", "vCPU_hours": 1.4, "longest_run": "Our DFT code, r²SCAN+D3 single point (8 atoms, 686 k-points, spin-polarised): 57 s on 4 vCPUs (AMD EPYC)"}, {"method": "r²SCAN+D4", "program": "our DFT code", "values": {"volume": 15.72, "a": 5.01}, "minus_measured": {"volume": 0.37, "a": 0.04}, "volume_above_measured_percent": 2.4, "magnetic_order": "antiferromagnetic", "vCPU_hours": 1.2, "longest_run": "Our DFT code, r²SCAN+D4 single point (8 atoms, 686 k-points, spin-polarised): 52 s on 4 vCPUs (AMD EPYC)"}, {"method": "r²SCAN+rVV10", "program": "our DFT code", "values": {"volume": 15.68, "a": 5.006}, "minus_measured": {"volume": 0.33, "a": 0.036}, "volume_above_measured_percent": 2.2, "magnetic_order": "antiferromagnetic", "vCPU_hours": 1.4, "longest_run": "Our DFT code, r²SCAN+rVV10 single point (8 atoms, 256 k-points, spin-polarised, light settings): 43 s on 4 vCPUs (AMD EPYC)"}, {"method": "SCAN", "program": "VASP 6.6.1", "values": {"volume": 14.88, "a": 4.92}, "minus_measured": {"volume": -0.47, "a": -0.05}, "volume_above_measured_percent": -3.0, "magnetic_order": "ferromagnetic, too faint to trust"}], "hybrid functionals": [{"method": "B3LYP", "program": "our DFT code", "values": {"volume": 16.84, "a": 5.127}, "minus_measured": {"volume": 1.49, "a": 0.157}, "volume_above_measured_percent": 9.8, "magnetic_order": "antiferromagnetic", "vCPU_hours": 3.9, "longest_run": "Our DFT code, B3LYP single point (8 atoms, 5×5×5 k-mesh, spin-polarised): 2.2 min on 16 vCPUs (AMD EPYC)"}, {"method": "HSE06", "program": "our DFT code", "values": {"volume": 16.48, "a": 5.09}, "minus_measured": {"volume": 1.13, "a": 0.12}, "volume_above_measured_percent": 7.4, "magnetic_order": "antiferromagnetic", "vCPU_hours": 3.8, "longest_run": "Our DFT code, HSE06 relaxation (8 atoms, 5×5×5 k-mesh, spin-polarised, 6 steps): 1.7 min on 16 vCPUs (AMD EPYC)"}, {"method": "HSE06+D3", "program": "our DFT code", "values": {"volume": 15.37, "a": 4.973}, "minus_measured": {"volume": 0.02, "a": 0.003}, "volume_above_measured_percent": 0.2, "magnetic_order": "antiferromagnetic", "vCPU_hours": 5.1, "longest_run": "Our DFT code, HSE06 single point with band energies (8 atoms, 128 k-points, bands at 11 k-points, spin-polarised): 4.2 min on 16 vCPUs (Intel Xeon)"}, {"method": "HSEsol", "program": "our DFT code", "values": {"volume": 15.84, "a": 5.023}, "minus_measured": {"volume": 0.49, "a": 0.053}, "volume_above_measured_percent": 3.3, "magnetic_order": "antiferromagnetic", "vCPU_hours": 9.4, "longest_run": "Our DFT code, HSEsol single point (8 atoms, 5×5×5 k-mesh, spin-polarised): 7.5 min on 16 vCPUs (AMD EPYC)"}, {"method": "PBE0", "program": "our DFT code", "values": {"volume": 16.46, "a": 5.088}, "minus_measured": {"volume": 1.11, "a": 0.118}, "volume_above_measured_percent": 7.3, "magnetic_order": "antiferromagnetic", "vCPU_hours": 5.7, "longest_run": "Our DFT code, PBE0 single point (8 atoms, 5×5×5 k-mesh, spin-polarised): 3.6 min on 16 vCPUs (Intel Xeon)"}, {"method": "r²SCAN0", "program": "our DFT code", "values": {"volume": 16.74, "a": 5.116}, "minus_measured": {"volume": 1.39, "a": 0.146}, "volume_above_measured_percent": 9.1, "magnetic_order": "antiferromagnetic", "vCPU_hours": 5.3, "longest_run": "Our DFT code, r²SCAN0 single point (8 atoms, 5×5×5 k-mesh, spin-polarised): 4.3 min on 16 vCPUs (Intel Xeon)"}, {"method": "r²SCANh", "program": "our DFT code", "values": {"volume": 16.29, "a": 5.07}, "minus_measured": {"volume": 0.94, "a": 0.1}, "volume_above_measured_percent": 6.2, "magnetic_order": "antiferromagnetic", "vCPU_hours": 4.2, "longest_run": "Our DFT code, r²SCANh relaxation (8 atoms, 5×5×5 k-mesh, spin-polarised, 6 steps): 2.5 min on 16 vCPUs (Intel Xeon)"}]}, "without_a_value": [{"methods": ["PBE+U in our DFT code"], "why": "Our set-up doesn't run it: PBE+U's Hubbard U and elements' energies were fitted to oxides, and don't hold in an alloy."}, {"methods": ["revTPSS in VASP"], "why": "Our set-up doesn't run it."}, {"methods": ["MS2 in VASP"], "why": "It gave no result. The electrons did not reach self-consistency."}, {"methods": ["r²SCAN-L in VASP"], "why": "Our set-up doesn't run it."}]}